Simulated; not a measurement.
{"formula": "Cu2MnIn", "space_group": "Fm-3m", "property": "cell", "units": {"volume": "Å³ per atom", "a": "Å"}, "notes": ["The measured volume is a single paper's, mostly at room temperature, and other papers' can differ from it by 1 or 2%.", "A calculated cell leaves out zero-point and thermal expansion, unless its method names them.", "The starting structure is a measured one from the Crystallography Open Database, with 4 atoms in the primitive cell.", "Each ground state has the lowest of a few collinear magnetic orders, which needn't be the real crystal's.", "A method without structure_from relaxed the crystal itself. Its time sums all of its runs on this crystal, with any search of magnetic orders. A method with structure_from starts from that ground state, whose runs its time leaves out, and so does one with relaxed_again_from, which then relaxes the crystal by its own method. Runs on elements and free atoms, which many crystals share, are mostly left out too. Machines differ, so like runs' times can differ severalfold. K-points are counted before symmetry."], "measured": [{"quantity": "volume", "value": 14.8, "conditions": "at an unlisted temperature", "source": "Physica Status Solidi, Sectio A: Applied Research 3, 959, 1970; COD 1524976"}, {"quantity": "a", "value": 6.187, "conditions": "at an unlisted temperature", "source": "Physica Status Solidi, Sectio A: Applied Research 3, 959, 1970; COD 1524976"}], "calculated": {"learned potentials": [{"method": "MACE-MPA-0 (a learned potential that was trained on PBE), at its own relaxed structure and not DFT's", "program": "UPET 0.3.1; MACE 0.3.16; ASE 3.30", "calculation": "a look by learned potentials", "values": {"volume": 15.14}, "minus_measured": {"volume": 0.34}, "vCPU_hours": 0.5, "longest_run": "The learned potentials MACE-MPA-0, PET-MAD, PET-OMat and PET-OMATPES, relaxation in each (40 atoms): 41 s on 4 vCPUs (AMD EPYC)", "time_is_shared_with": ["PET-OMATPES", "PET-OMat"]}, {"method": "PET-OMat (a learned potential that was trained on PBE), at its own relaxed structure and not DFT's", "program": "UPET 0.3.1; MACE 0.3.16; ASE 3.30", "calculation": "a look by learned potentials", "values": {"volume": 14.77}, "minus_measured": {"volume": -0.03}, "vCPU_hours": 0.5, "longest_run": "The learned potentials MACE-MPA-0, PET-MAD, PET-OMat and PET-OMATPES, relaxation in each (40 atoms): 41 s on 4 vCPUs (AMD EPYC)", "time_is_shared_with": ["PET-OMATPES", "MACE-MPA-0"]}, {"method": "PET-OMATPES (a learned potential that was trained on r²SCAN), at its own relaxed structure and not DFT's", "program": "UPET 0.3.1; MACE 0.3.16; ASE 3.30", "calculation": "a look by learned potentials", "values": {"volume": 14.72}, "minus_measured": {"volume": -0.08}, "vCPU_hours": 0.5, "longest_run": "The learned potentials MACE-MPA-0, PET-MAD, PET-OMat and PET-OMATPES, relaxation in each (40 atoms): 41 s on 4 vCPUs (AMD EPYC)", "time_is_shared_with": ["PET-OMat", "MACE-MPA-0"]}], "the local density approximation": [{"method": "LDA", "program": "our DFT code", "values": {"volume": 13.5, "a": 6}, "minus_measured": {"volume": -1.3, "a": -0.187}, "volume_above_measured_percent": -8.8, "magnetic_order": "ferromagnetic", "vCPU_hours": 0.13, "longest_run": "Our DFT code, LDA single point (16 atoms, 216 k-points, spin-polarised, light settings): 17 s on 4 vCPUs (AMD EPYC)"}], "GGAs": [{"method": "AM05", "program": "VASP 6.6.1", "values": {"volume": 14.12, "a": 6.09}, "minus_measured": {"volume": -0.68, "a": -0.097}, "volume_above_measured_percent": -4.6, "magnetic_order": "ferromagnetic"}, {"method": "BLYP", "program": "our DFT code", "values": {"volume": 15.83, "a": 6.326}, "minus_measured": {"volume": 1.03, "a": 0.139}, "volume_above_measured_percent": 6.9, "magnetic_order": "ferromagnetic", "vCPU_hours": 0.27, "longest_run": "Our DFT code, BLYP single point (16 atoms, 432 k-points, spin-polarised): 18 s on 16 vCPUs (Intel Xeon)"}, {"method": "PBE", "program": "VASP 6.6.1", "values": {"volume": 14.94, "a": 6.206}, "minus_measured": {"volume": 0.14, "a": 0.019}, "volume_above_measured_percent": 0.9, "magnetic_order": "ferromagnetic"}, {"method": "PBE", "program": "our DFT code", "values": {"volume": 14.93, "a": 6.204}, "minus_measured": {"volume": 0.13, "a": 0.017}, "volume_above_measured_percent": 0.8, "magnetic_order": "ferromagnetic", "vCPU_hours": 0.22, "longest_run": "Our DFT code, PBE relaxation (8 atoms, 288 k-points, spin-polarised, 6 steps): 17 s on 4 vCPUs (AMD EPYC)"}, {"method": "PBEsol", "program": "our DFT code", "values": {"volume": 14.11, "a": 6.089}, "minus_measured": {"volume": -0.69, "a": -0.098}, "volume_above_measured_percent": -4.7, "magnetic_order": "ferromagnetic", "vCPU_hours": 0.15, "longest_run": "Our DFT code, PBEsol relaxation (4 atoms, 16×16×16 k-mesh, spin-polarised, 5 steps): 16 s on 4 vCPUs (AMD EPYC)"}, {"method": "PBEsol", "program": "VASP 6.6.1", "values": {"volume": 14.13, "a": 6.092}, "minus_measured": {"volume": -0.67, "a": -0.095}, "volume_above_measured_percent": -4.5, "magnetic_order": "ferromagnetic"}, {"method": "revPBE", "program": "our DFT code", "values": {"volume": 15.37, "a": 6.265}, "minus_measured": {"volume": 0.57, "a": 0.078}, "volume_above_measured_percent": 3.8, "magnetic_order": "ferromagnetic", "vCPU_hours": 0.29, "longest_run": "Our DFT code, revPBE single point (16 atoms, 432 k-points, spin-polarised): 21 s on 16 vCPUs (Intel Xeon)"}, {"method": "RPBE", "program": "our DFT code", "values": {"volume": 15.54, "a": 6.288}, "minus_measured": {"volume": 0.74, "a": 0.101}, "volume_above_measured_percent": 5.0, "magnetic_order": "ferromagnetic", "vCPU_hours": 0.17, "longest_run": "Our DFT code, RPBE single point (16 atoms, 128 k-points, spin-polarised, light settings): 15 s on 4 vCPUs (AMD EPYC)"}], "GGAs with dispersion forces": [{"method": "BEEF-vdW", "program": "VASP 6.6.1", "values": {"volume": 15.48, "a": 6.28}, "minus_measured": {"volume": 0.68, "a": 0.093}, "volume_above_measured_percent": 4.6, "magnetic_order": "ferromagnetic"}, {"method": "optB86b-vdW", "program": "VASP 6.6.1", "values": {"volume": 14.52, "a": 6.147}, "minus_measured": {"volume": -0.28, "a": -0.04}, "volume_above_measured_percent": -1.9, "magnetic_order": "ferromagnetic"}, {"method": "optB88-vdW", "program": "VASP 6.6.1", "values": {"volume": 14.84, "a": 6.192}, "minus_measured": {"volume": 0.04, "a": 0.005}, "volume_above_measured_percent": 0.2, "magnetic_order": "ferromagnetic"}, {"method": "PBE+D3", "program": "our DFT code", "values": {"volume": 14.26, "a": 6.11}, "minus_measured": {"volume": -0.54, "a": -0.077}, "volume_above_measured_percent": -3.7, "magnetic_order": "ferromagnetic", "vCPU_hours": 0.12, "longest_run": "Our DFT code, PBE+D3 relaxation (4 atoms, 16×16×16 k-mesh, spin-polarised, 5 steps): 16 s on 4 vCPUs (AMD EPYC)"}, {"method": "rev-vdW-DF2", "program": "VASP 6.6.1", "values": {"volume": 14.59, "a": 6.157}, "minus_measured": {"volume": -0.21, "a": -0.03}, "volume_above_measured_percent": -1.5, "magnetic_order": "ferromagnetic"}, {"method": "revPBE+D3", "program": "our DFT code", "values": {"volume": 14.05, "a": 6.08}, "minus_measured": {"volume": -0.75, "a": -0.107}, "volume_above_measured_percent": -5.1, "magnetic_order": "ferromagnetic", "vCPU_hours": 0.12, "longest_run": "Our DFT code, revPBE+D3 relaxation (4 atoms, 16×16×16 k-mesh, spin-polarised, 5 steps): 15 s on 4 vCPUs (AMD EPYC)"}, {"method": "rVV10", "program": "VASP 6.6.1", "values": {"volume": 15.06, "a": 6.223}, "minus_measured": {"volume": 0.26, "a": 0.036}, "volume_above_measured_percent": 1.8, "magnetic_order": "ferromagnetic"}, {"method": "vdW-DF-cx", "program": "VASP 6.6.1", "values": {"volume": 14.29, "a": 6.115}, "minus_measured": {"volume": -0.51, "a": -0.072}, "volume_above_measured_percent": -3.5, "magnetic_order": "ferromagnetic"}, {"method": "vdW-DF2", "program": "VASP 6.6.1", "values": {"volume": 16.4, "a": 6.402}, "minus_measured": {"volume": 1.6, "a": 0.215}, "volume_above_measured_percent": 10.8, "magnetic_order": "ferromagnetic"}, {"method": "vdW-DF3-opt2", "program": "VASP 6.6.1", "values": {"volume": 14.5, "a": 6.145}, "minus_measured": {"volume": -0.3, "a": -0.042}, "volume_above_measured_percent": -2.0, "magnetic_order": "ferromagnetic"}], "meta-GGAs": [{"method": "LAK", "program": "VASP 6.6.1", "values": {"volume": 15.69, "a": 6.309}, "minus_measured": {"volume": 0.89, "a": 0.122}, "volume_above_measured_percent": 6.0, "magnetic_order": "ferromagnetic"}, {"method": "MS2", "program": "VASP 6.6.1", "notes": ["In our tests on magnetic metals, MS2's runs in VASP on one structure settled in states up to 0.17 eV per atom apart."], "values": {"volume": 14.39, "a": 6.128}, "minus_measured": {"volume": -0.41, "a": -0.059}, "volume_above_measured_percent": -2.8, "magnetic_order": "ferromagnetic"}, {"method": "revTPSS", "program": "VASP 6.6.1", "values": {"volume": 14.13, "a": 6.092}, "minus_measured": {"volume": -0.67, "a": -0.095}, "volume_above_measured_percent": -4.5, "magnetic_order": "ferromagnetic"}, {"method": "r²SCAN", "program": "our DFT code", "values": {"volume": 14.69, "a": 6.171}, "minus_measured": {"volume": -0.11, "a": -0.016}, "volume_above_measured_percent": -0.8, "magnetic_order": "ferromagnetic", "vCPU_hours": 0.18, "longest_run": "Our DFT code, r²SCAN single point (8 atoms, 720 k-points, spin-polarised): 19 s on 4 vCPUs (AMD EPYC)"}, {"method": "r²SCAN", "program": "VASP 6.6.1", "values": {"volume": 14.71, "a": 6.174}, "minus_measured": {"volume": -0.09, "a": -0.013}, "volume_above_measured_percent": -0.6, "magnetic_order": "ferromagnetic"}, {"method": "r²SCAN", "program": "ABINIT 10.8.3", "values": {"volume": 14.73, "a": 6.177}, "minus_measured": {"volume": -0.07, "a": -0.01}, "volume_above_measured_percent": -0.5, "magnetic_order": "ferromagnetic"}, {"method": "r²SCAN+D3", "program": "our DFT code", "values": {"volume": 14.39, "a": 6.129}, "minus_measured": {"volume": -0.41, "a": -0.058}, "volume_above_measured_percent": -2.8, "magnetic_order": "ferromagnetic", "vCPU_hours": 0.3, "longest_run": "Our DFT code, r²SCAN+D3 single point (16 atoms, 128 k-points, spin-polarised, light settings): 19 s on 4 vCPUs (AMD EPYC)"}, {"method": "r²SCAN+D4", "program": "our DFT code", "values": {"volume": 14.5, "a": 6.145}, "minus_measured": {"volume": -0.3, "a": -0.042}, "volume_above_measured_percent": -2.0, "magnetic_order": "ferromagnetic", "vCPU_hours": 0.25, "longest_run": "Our DFT code, r²SCAN+D4 single point (8 atoms, 768 k-points, spin-polarised): 19 s on 4 vCPUs (AMD EPYC)"}, {"method": "r²SCAN+rVV10", "program": "our DFT code", "values": {"volume": 14.48, "a": 6.141}, "minus_measured": {"volume": -0.32, "a": -0.046}, "volume_above_measured_percent": -2.2, "magnetic_order": "ferromagnetic", "vCPU_hours": 0.28, "longest_run": "Our DFT code, r²SCAN+rVV10 single point (16 atoms, 128 k-points, spin-polarised, light settings): 16 s on 4 vCPUs (AMD EPYC)"}, {"method": "SCAN", "program": "VASP 6.6.1", "values": {"volume": 14.51, "a": 6.146}, "minus_measured": {"volume": -0.29, "a": -0.041}, "volume_above_measured_percent": -2.0, "magnetic_order": "ferromagnetic"}], "hybrid functionals": [{"method": "B3LYP", "program": "our DFT code", "values": {"volume": 15.99, "a": 6.349}, "minus_measured": {"volume": 1.19, "a": 0.162}, "volume_above_measured_percent": 8.0, "magnetic_order": "ferromagnetic, undecided", "vCPU_hours": 12, "longest_run": "Our DFT code, B3LYP relaxation (8 atoms, 216 k-points, spin-polarised, 6 steps): 22 min on 16 vCPUs (Intel Xeon)"}, {"method": "HSE06", "program": "our DFT code", "values": {"volume": 15.46, "a": 6.277}, "minus_measured": {"volume": 0.66, "a": 0.09}, "volume_above_measured_percent": 4.4, "magnetic_order": "ferromagnetic, undecided", "vCPU_hours": 6.3, "longest_run": "Our DFT code, HSE06 relaxation (8 atoms, 216 k-points, spin-polarised, 4 steps): 8.8 min on 16 vCPUs (Intel Xeon)"}, {"method": "HSE06+D3", "program": "our DFT code", "values": {"volume": 14.51, "a": 6.146}, "minus_measured": {"volume": -0.29, "a": -0.041}, "volume_above_measured_percent": -2.0, "magnetic_order": "ferromagnetic, undecided", "vCPU_hours": 6.2, "longest_run": "Our DFT code, HSE06+D3 relaxation (8 atoms, 216 k-points, spin-polarised, 4 steps): 11 min on 16 vCPUs (Intel Xeon)"}, {"method": "HSEsol", "program": "our DFT code", "values": {"volume": 14.82, "a": 6.189}, "minus_measured": {"volume": 0.02, "a": 0.002}, "volume_above_measured_percent": 0.1, "magnetic_order": "ferromagnetic, undecided", "vCPU_hours": 4.2, "longest_run": "Our DFT code, HSEsol relaxation (8 atoms, 216 k-points, spin-polarised, 3 steps): 6.6 min on 16 vCPUs (Intel Xeon)"}, {"method": "PBE0", "program": "our DFT code", "values": {"volume": 15.35, "a": 6.262}, "minus_measured": {"volume": 0.55, "a": 0.075}, "volume_above_measured_percent": 3.7, "magnetic_order": "ferromagnetic, undecided", "vCPU_hours": 6.3, "longest_run": "Our DFT code, PBE0 relaxation (8 atoms, 216 k-points, spin-polarised, 4 steps): 9.0 min on 16 vCPUs (AMD EPYC)"}, {"method": "r²SCAN0", "program": "our DFT code", "values": {"volume": 15.27, "a": 6.251}, "minus_measured": {"volume": 0.47, "a": 0.064}, "volume_above_measured_percent": 3.2, "magnetic_order": "ferromagnetic, undecided", "vCPU_hours": 5.5, "longest_run": "Our DFT code, r²SCAN0 relaxation (8 atoms, 216 k-points, spin-polarised, 4 steps): 6.8 min on 16 vCPUs (AMD EPYC)"}, {"method": "r²SCANh", "program": "our DFT code", "values": {"volume": 14.89, "a": 6.199}, "minus_measured": {"volume": 0.09, "a": 0.012}, "volume_above_measured_percent": 0.6, "magnetic_order": "ferromagnetic, undecided", "vCPU_hours": 7.3, "longest_run": "Our DFT code, r²SCANh relaxation (8 atoms, 216 k-points, spin-polarised, 4 steps): 14 min on 16 vCPUs (Intel Xeon)"}]}, "without_a_value": [{"methods": ["PBE+U in our DFT code"], "why": "Our set-up doesn't run it: PBE+U's Hubbard U and elements' energies were fitted to oxides, and don't hold in an alloy."}, {"methods": ["r²SCAN-L in VASP"], "why": "Our set-up doesn't run it."}, {"methods": ["OFR2 in VASP"], "why": "Our set-up doesn't run it."}]}